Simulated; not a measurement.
{"formula": "Cu2Sb", "space_group": "P4/nmm", "property": "formation and cohesive energy", "units": {"formation energy": "eV per atom", "cohesive energy": "eV per atom"}, "notes": ["A measured enthalpy of formation is usually for about 298 K, and from the elements in their standard states. It includes zero-point motion and the heat that the compound and its elements take up from 0 K, which a calculated formation energy leaves out.", "The measured volume is a single paper's, mostly at room temperature, and other papers' can differ from it by 1 or 2%.", "The starting structure is a measured one from the Crystallography Open Database, with 6 atoms in the primitive cell.", "A method without structure_from relaxed the crystal itself. Its time sums all of its runs on this crystal, with any search of magnetic orders. A method with structure_from starts from that ground state, whose runs its time leaves out, and so does one with relaxed_again_from, which then relaxes the crystal by its own method. Runs on elements and free atoms, which many crystals share, are mostly left out too. Machines differ, so like runs' times can differ severalfold. K-points are counted before symmetry."], "measured": [{"quantity": "enthalpy of formation", "value": -0.04, "conditions": "at 298 K, taken here to be of the form with space group P4/nmm", "source": "quoted by Stevanović et al., Physical Review B, 2012"}, {"quantity": "cohesive energy", "value": 3.28, "conditions": "as an enthalpy, which we made from the first enthalpy of formation above and the elements' measured enthalpies of atomisation at 298 K", "source": "for the elements, Cox et al., CODATA Key Values for Thermodynamics, 1989; Li, A Compendium of Geochemistry, 2000, Table I-2, mostly from the NBS tables of 1982", "remark": "Vibrations, and the free atoms' spin–orbit coupling, usually put such a value below the cohesive energy that is calculated without them, most of all with light or with heavy elements."}], "calculated": {"learned potentials": [{"method": "MACE-MPA-0 (a learned potential that was trained on PBE), at its own relaxed structure and not DFT's", "program": "UPET 0.3.1; MACE 0.3.16; ASE 3.30", "values": {"formation energy": 0.016}, "minus_measured": {"formation energy": 0.056}, "vCPU_hours": 0.16, "longest_run": "The learned potentials MACE-MPA-0, PET-MAD, PET-OMat and PET-OMATPES, relaxation in each (1 atom): 28 s on 4 vCPUs (AMD EPYC)", "time_is_shared_with": ["PET-MAD", "PET-OMATPES", "PET-OMat"]}, {"method": "PET-MAD (a learned potential that was trained on r²SCAN), at its own relaxed structure and not DFT's", "program": "UPET 0.3.1; MACE 0.3.16; ASE 3.30", "values": {"formation energy": 0.036}, "minus_measured": {"formation energy": 0.076}, "vCPU_hours": 0.16, "longest_run": "The learned potentials MACE-MPA-0, PET-MAD, PET-OMat and PET-OMATPES, relaxation in each (1 atom): 28 s on 4 vCPUs (AMD EPYC)", "time_is_shared_with": ["PET-OMATPES", "PET-OMat", "MACE-MPA-0"]}, {"method": "PET-OMat (a learned potential that was trained on PBE), at its own relaxed structure and not DFT's", "program": "UPET 0.3.1; MACE 0.3.16; ASE 3.30", "values": {"formation energy": 0.006}, "minus_measured": {"formation energy": 0.046}, "vCPU_hours": 0.16, "longest_run": "The learned potentials MACE-MPA-0, PET-MAD, PET-OMat and PET-OMATPES, relaxation in each (1 atom): 28 s on 4 vCPUs (AMD EPYC)", "time_is_shared_with": ["PET-MAD", "PET-OMATPES", "MACE-MPA-0"]}, {"method": "PET-OMATPES (a learned potential that was trained on r²SCAN), at its own relaxed structure and not DFT's", "program": "UPET 0.3.1; MACE 0.3.16; ASE 3.30", "values": {"formation energy": 0.019}, "minus_measured": {"formation energy": 0.059}, "vCPU_hours": 0.16, "longest_run": "The learned potentials MACE-MPA-0, PET-MAD, PET-OMat and PET-OMATPES, relaxation in each (1 atom): 28 s on 4 vCPUs (AMD EPYC)", "time_is_shared_with": ["PET-MAD", "PET-OMat", "MACE-MPA-0"]}], "the local density approximation": [{"method": "LDA", "program": "our DFT code", "notes": ["Its PAW files were made for PBE, and in tests two programs' LDA formation energies typically differed by 0.01 eV per atom, and by 0.02 in oxides."], "values": {"formation energy": 0.016}, "minus_measured": {"formation energy": 0.056}, "volume_above_measured_percent": -6.2, "vCPU_hours": 0.056, "longest_run": "Our DFT code, LDA relaxation (6 atoms, 972 k-points, 5 steps): 10 s on 4 vCPUs (AMD EPYC)"}], "GGAs": [{"method": "AM05", "program": "VASP 6.6.1", "values": {"formation energy": -0.003}, "minus_measured": {"formation energy": 0.037}, "volume_above_measured_percent": -3.3}, {"method": "BLYP", "program": "our DFT code", "values": {"formation energy": 0.112}, "minus_measured": {"formation energy": 0.152}, "volume_above_measured_percent": 10.8, "vCPU_hours": 0.066, "longest_run": "Our DFT code, BLYP relaxation (6 atoms, 384 k-points, 6 steps): 12 s on 4 vCPUs (AMD EPYC)"}, {"method": "PBE", "program": "our DFT code", "values": {"formation energy": 0.025}, "minus_measured": {"formation energy": 0.065}, "volume_above_measured_percent": 2.3, "vCPU_hours": 0.063, "longest_run": "Our DFT code, PBE relaxation (6 atoms, 864 k-points, 4 steps): 11 s on 4 vCPUs (AMD EPYC)"}, {"method": "PBEsol", "program": "our DFT code", "values": {"formation energy": 0.007}, "minus_measured": {"formation energy": 0.047}, "volume_above_measured_percent": -3.2, "vCPU_hours": 0.044, "longest_run": "Our DFT code, PBEsol relaxation (6 atoms, 384 k-points, 5 steps): 7 s on 4 vCPUs (AMD EPYC)"}, {"method": "PBEsol", "program": "VASP 6.6.1", "values": {"formation energy": 0.004}, "minus_measured": {"formation energy": 0.044}, "volume_above_measured_percent": -2.9}, {"method": "revPBE", "program": "our DFT code", "values": {"formation energy": 0.026}, "minus_measured": {"formation energy": 0.066}, "volume_above_measured_percent": 4.7, "vCPU_hours": 0.06, "longest_run": "Our DFT code, revPBE relaxation (6 atoms, 864 k-points, 4 steps): 11 s on 4 vCPUs (AMD EPYC)"}, {"method": "RPBE", "program": "our DFT code", "values": {"formation energy": 0.025}, "minus_measured": {"formation energy": 0.065}, "volume_above_measured_percent": 5.7, "vCPU_hours": 0.061, "longest_run": "Our DFT code, RPBE relaxation (6 atoms, 384 k-points, 6 steps): 11 s on 4 vCPUs (AMD EPYC)"}], "GGAs with dispersion forces": [{"method": "BEEF-vdW", "program": "VASP 6.6.1", "values": {"formation energy": 0.035}, "minus_measured": {"formation energy": 0.075}, "volume_above_measured_percent": 5.5}, {"method": "optB86b-vdW", "program": "VASP 6.6.1", "values": {"formation energy": 0.025}, "minus_measured": {"formation energy": 0.065}, "volume_above_measured_percent": 0.2}, {"method": "optB88-vdW", "program": "VASP 6.6.1", "values": {"formation energy": 0.05}, "minus_measured": {"formation energy": 0.09}, "volume_above_measured_percent": 3.0}, {"method": "PBE+D3", "program": "our DFT code", "values": {"formation energy": 0.017}, "minus_measured": {"formation energy": 0.057}, "volume_above_measured_percent": -3.4, "vCPU_hours": 0.052, "longest_run": "Our DFT code, PBE+D3 relaxation (6 atoms, 384 k-points, 6 steps): 8 s on 4 vCPUs (AMD EPYC)"}, {"method": "rev-vdW-DF2", "program": "VASP 6.6.1", "values": {"formation energy": 0.027}, "minus_measured": {"formation energy": 0.067}, "volume_above_measured_percent": 0.9}, {"method": "revPBE+D3", "program": "our DFT code", "values": {"formation energy": 0.016}, "minus_measured": {"formation energy": 0.056}, "volume_above_measured_percent": -6.2, "vCPU_hours": 0.051, "longest_run": "Our DFT code, revPBE+D3 relaxation (6 atoms, 384 k-points, 6 steps): 8 s on 4 vCPUs (AMD EPYC)"}, {"method": "rVV10", "program": "VASP 6.6.1", "values": {"formation energy": 0.068}, "minus_measured": {"formation energy": 0.108}, "volume_above_measured_percent": 5.1}, {"method": "vdW-DF-cx", "program": "VASP 6.6.1", "values": {"formation energy": 0.013}, "minus_measured": {"formation energy": 0.053}, "volume_above_measured_percent": -1.6}, {"method": "vdW-DF2", "program": "VASP 6.6.1", "values": {"formation energy": 0.126}, "minus_measured": {"formation energy": 0.166}, "volume_above_measured_percent": 16.2}, {"method": "vdW-DF3-opt2", "program": "VASP 6.6.1", "values": {"formation energy": 0.026}, "minus_measured": {"formation energy": 0.066}, "volume_above_measured_percent": 0.5}, {"method": "BEEF-vdW, with its ensemble's spread", "program": "VASP 6.6.1", "relaxed_again_from": "r²SCAN", "uncertainty_of_the_calculation": {"formation energy": 0.09}, "values": {"formation energy": 0.035}, "minus_measured": {"formation energy": 0.075}}], "meta-GGAs": [{"method": "LAK", "program": "VASP 6.6.1", "values": {"formation energy": 0.042}, "minus_measured": {"formation energy": 0.082}, "volume_above_measured_percent": 5.8}, {"method": "MS2", "program": "VASP 6.6.1", "values": {"formation energy": -0.02}, "minus_measured": {"formation energy": 0.02}, "volume_above_measured_percent": -3.6}, {"method": "OFR2", "program": "VASP 6.6.1", "notes": ["In our tests this functional took one or more elements, which it isn't run on, to energies that seem too low by over 0.1 eV per atom. A compound could do the same."], "values": {"formation energy": 0.025}, "minus_measured": {"formation energy": 0.065}, "volume_above_measured_percent": -2.8}, {"method": "revTPSS", "program": "VASP 6.6.1", "notes": ["In our tests this functional took one or more elements, which it isn't run on, to energies that seem too low by over 0.1 eV per atom. A compound could do the same."], "values": {"formation energy": -0.001}, "minus_measured": {"formation energy": 0.039}, "volume_above_measured_percent": -3.8}, {"method": "r²SCAN", "program": "our DFT code", "values": {"formation energy": 0.031, "cohesive energy": 3.41}, "minus_measured": {"formation energy": 0.071, "cohesive energy": 0.13}, "volume_above_measured_percent": -0.9, "vCPU_hours": 0.13, "longest_run": "Our DFT code, r²SCAN single point with density of states (6 atoms, 216 k-points, 1,728-point k-mesh for the density of states): 26 s on 4 vCPUs (AMD EPYC)"}, {"method": "r²SCAN", "program": "VASP 6.6.1", "values": {"formation energy": 0.03, "cohesive energy": 3.41}, "minus_measured": {"formation energy": 0.07, "cohesive energy": 0.13}, "volume_above_measured_percent": -0.9}, {"method": "r²SCAN", "program": "ABINIT 10.8.3", "values": {"formation energy": 0.03}, "minus_measured": {"formation energy": 0.07}, "volume_above_measured_percent": -0.6}, {"method": "r²SCAN+D3", "program": "our DFT code", "values": {"formation energy": 0.029}, "minus_measured": {"formation energy": 0.069}, "volume_above_measured_percent": -3.4, "vCPU_hours": 0.064, "longest_run": "Our DFT code, r²SCAN+D3 relaxation (6 atoms, 384 k-points, 5 steps): 11 s on 4 vCPUs (AMD EPYC)"}, {"method": "r²SCAN+D4", "program": "our DFT code", "values": {"formation energy": 0.03}, "minus_measured": {"formation energy": 0.07}, "volume_above_measured_percent": -2.4, "vCPU_hours": 0.062, "longest_run": "Our DFT code, r²SCAN+D4 relaxation (6 atoms, 384 k-points, 5 steps): 11 s on 4 vCPUs (AMD EPYC)"}, {"method": "r²SCAN+rVV10", "program": "our DFT code", "values": {"formation energy": 0.023, "cohesive energy": 3.66}, "minus_measured": {"formation energy": 0.063, "cohesive energy": 0.38}, "volume_above_measured_percent": -2.3, "vCPU_hours": 0.074, "longest_run": "Our DFT code, r²SCAN+rVV10 relaxation (6 atoms, 384 k-points, 5 steps): 9 s on 4 vCPUs (AMD EPYC)"}, {"method": "r²SCAN-L", "program": "VASP 6.6.1", "notes": ["In our tests this functional took one or more elements, which it isn't run on, to energies that seem too low by over 0.1 eV per atom. A compound could do the same."], "values": {"formation energy": 0.055}, "minus_measured": {"formation energy": 0.095}, "volume_above_measured_percent": 1.2}, {"method": "SCAN", "program": "VASP 6.6.1", "values": {"formation energy": 0.0}, "minus_measured": {"formation energy": 0.04}, "volume_above_measured_percent": -2.5}, {"method": "r²SCAN+rVV10, corrected for spin–orbit coupling", "program": "our DFT code", "structure_from": "r²SCAN+rVV10", "spin_orbit_shift_from": {"formation energy": "r²SCAN+rVV10+SOC in our DFT code", "cohesive energy": "r²SCAN+rVV10+SOC in our DFT code"}, "values": {"formation energy": 0.026}, "minus_measured": {"formation energy": 0.066}, "vCPU_hours": 0.04, "longest_run": "Our DFT code, r²SCAN+rVV10+SOC single point with density of states (6 atoms, 216 k-points, 1,728-point k-mesh for the density of states): 9 s on 16 vCPUs (AMD EPYC)"}, {"method": "r²SCAN, corrected for spin–orbit coupling", "program": "our DFT code", "structure_from": "r²SCAN", "spin_orbit_shift_from": {"formation energy": "r²SCAN+SOC in our DFT code", "cohesive energy": "r²SCAN+SOC in our DFT code"}, "values": {"formation energy": 0.034}, "minus_measured": {"formation energy": 0.074}, "vCPU_hours": 0.08, "longest_run": "Our DFT code, r²SCAN+SOC single point with density of states (6 atoms, 216 k-points, 1,728-point k-mesh for the density of states): 18 s on 16 vCPUs (AMD EPYC)"}], "hybrid functionals": [{"method": "HSE06", "program": "our DFT code", "values": {"formation energy": -0.047}, "minus_measured": {"formation energy": -0.007}, "volume_above_measured_percent": 1.0, "vCPU_hours": 0.67, "longest_run": "Our DFT code, HSE06 relaxation (6 atoms, 128 k-points, 7 steps): 2.1 min on 16 vCPUs (AMD EPYC)"}, {"method": "HSE06+D3", "program": "our DFT code", "values": {"formation energy": -0.067}, "minus_measured": {"formation energy": -0.027}, "volume_above_measured_percent": -5.9, "vCPU_hours": 0.69, "longest_run": "Our DFT code, HSE06+D3 relaxation (6 atoms, 128 k-points, 6 steps): 2.4 min on 16 vCPUs (AMD EPYC)"}, {"method": "HSEsol", "program": "our DFT code", "values": {"formation energy": -0.055}, "minus_measured": {"formation energy": -0.015}, "volume_above_measured_percent": -2.7, "vCPU_hours": 0.58, "longest_run": "Our DFT code, HSEsol relaxation (6 atoms, 128 k-points, 5 steps): 1.8 min on 16 vCPUs (AMD EPYC)"}, {"method": "PBE0", "program": "our DFT code", "values": {"formation energy": -0.05}, "minus_measured": {"formation energy": -0.01}, "volume_above_measured_percent": 0.7, "vCPU_hours": 0.62, "longest_run": "Our DFT code, PBE0 relaxation (6 atoms, 128 k-points, 6 steps): 2.0 min on 16 vCPUs (AMD EPYC)"}, {"method": "r²SCAN0", "program": "our DFT code", "values": {"formation energy": -0.049}, "minus_measured": {"formation energy": -0.009}, "volume_above_measured_percent": -0.6, "vCPU_hours": 0.69, "longest_run": "Our DFT code, r²SCAN0 relaxation (6 atoms, 128 k-points, 5 steps): 2.2 min on 16 vCPUs (AMD EPYC)"}, {"method": "r²SCANh", "program": "our DFT code", "values": {"formation energy": -0.002}, "minus_measured": {"formation energy": 0.038}, "volume_above_measured_percent": -0.8, "vCPU_hours": 0.89, "longest_run": "Our DFT code, r²SCANh relaxation (6 atoms, 128 k-points, 5 steps): 3.0 min on 16 vCPUs (Intel Xeon)"}, {"method": "HSE06, corrected for spin–orbit coupling", "program": "our DFT code", "structure_from": "HSE06", "spin_orbit_shift_from": {"formation energy": "r²SCAN+SOC in our DFT code"}, "values": {"formation energy": -0.044}, "minus_measured": {"formation energy": -0.004}, "vCPU_hours": 0.11, "longest_run": "Our DFT code, r²SCAN+SOC single point with density of states (6 atoms, 216 k-points, 1,728-point k-mesh for the density of states): 25 s on 16 vCPUs (Intel Xeon)"}], "the RPA": [{"method": "RPA", "program": "VASP 6.6.1", "structure_from": "r²SCAN", "uncertainty_of_the_calculation": {"formation energy": 0.03, "cohesive energy": 0.09}, "notes": ["The RPA's orbitals, r²SCAN's and not PBEsol's, were chosen here partly because they matched measured energies and volumes slightly better, in tests that may have included this crystal."], "values": {"formation energy": -0.04, "cohesive energy": 3.12}, "minus_measured": {"formation energy": 0.0, "cohesive energy": -0.16}}]}, "without_a_value": [{"methods": ["B3LYP in our DFT code"], "why": "It ran, and gave no value of this that we count. Its report says: Elemental Sb couldn't be calculated in B3LYP, so there is no formation energy."}, {"methods": ["AFQMC on cohesion, on r²SCAN in our DFT code"], "why": "Our set-up doesn't run it: As it's set up here, AFQMC walks closed shells at one k-point, so it takes only an insulator without moments, and this crystal isn't one."}, {"methods": ["diffusion Monte Carlo on cohesion, on r²SCAN in our DFT code"], "why": "Our set-up doesn't run it: As it's set up here, diffusion Monte Carlo takes only an insulator without moments, and this crystal isn't one."}]}